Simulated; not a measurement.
{"formula": "YCrO4", "space_group": "I4_1/amd", "property": "magnetic order and moments", "units": {}, "notes": ["A real order can be non-collinear, or repeat over a longer distance than any of the few arrangements that are calculated.", "The measured volume is a single paper's, mostly at room temperature, and other papers' can differ from it by 1 or 2%.", "The starting structure is a measured one from the Crystallography Open Database, with 12 atoms in the primitive cell.", "The ground states with a U are in r²SCAN+U (U = 1 eV on Cr) and PBE+U (U = 2.8 eV on Cr).", "Each ground state has the lowest of a few collinear magnetic orders, which needn't be the real crystal's.", "A method without structure_from relaxed the crystal itself. Its time sums all of its runs on this crystal, with any search of magnetic orders. A method with structure_from starts from that ground state, whose runs its time leaves out, and so does one with relaxed_again_from, which then relaxes the crystal by its own method. Runs on elements and free atoms, which many crystals share, are mostly left out too. Machines differ, so like runs' times can differ severalfold. K-points are counted before symmetry."], "notes_on_several_methods": [{"methods": ["LDA, among collinear orders", "BLYP, among collinear orders", "PBE, among collinear orders", "PBEsol, among collinear orders", "revPBE, among collinear orders", "RPBE, among collinear orders", "BEEF-vdW, among collinear orders", "optB86b-vdW, among collinear orders", "PBE+D3, among collinear orders", "rev-vdW-DF2, among collinear orders", "revPBE+D3, among collinear orders", "rVV10, among collinear orders", "vdW-DF-cx, among collinear orders", "vdW-DF2, among collinear orders", "vdW-DF3-opt2, among collinear orders", "LAK, among collinear orders", "MS2, among collinear orders", "revTPSS, among collinear orders", "r²SCAN+D3, among collinear orders", "r²SCAN+D4, among collinear orders", "r²SCAN+rVV10, among collinear orders", "r²SCAN, among collinear orders", "SCAN, among collinear orders"], "note": "The ground state's runs didn't search the filling of the open d or f shell, so a state of lower energy, perhaps with a gap, may have been missed."}], "caution": "Some of these results are doubtful; see the notes after them.", "measured": [{"quantity": "magnetic order", "value": "ferromagnetic", "conditions": "down to 1.8 K, by magnetic susceptibility", "source": "Tezuka et al., Journal of Materials Chemistry, 2002"}], "calculated": {"the local density approximation": [{"method": "LDA, among collinear orders", "program": "our DFT code", "qualified_as": {"magnetic order": "undecided"}, "values": {"magnetic order": "ferromagnetic"}, "volume_above_measured_percent": -4.5, "vCPU_hours": 0.63, "longest_run": "Our DFT code, LDA single point (48 atoms, 32 k-points, spin-polarised, light settings): 32 s on 16 vCPUs (AMD EPYC)"}], "GGAs": [{"method": "BLYP, among collinear orders", "program": "our DFT code", "values": {"magnetic order": "ferromagnetic"}, "volume_above_measured_percent": 4.9, "vCPU_hours": 1.2, "longest_run": "Our DFT code, BLYP relaxation (24 atoms, 256 k-points, spin-polarised, 5 steps): 63 s on 16 vCPUs (Intel Xeon)"}, {"method": "PBE, among collinear orders", "program": "our DFT code", "values": {"magnetic order": "ferromagnetic"}, "volume_above_measured_percent": 2.1, "vCPU_hours": 0.96, "longest_run": "Our DFT code, PBE single point (48 atoms, 32 k-points, spin-polarised, light settings): 61 s on 16 vCPUs (AMD EPYC)"}, {"method": "PBEsol, among collinear orders", "program": "our DFT code", "values": {"magnetic order": "ferromagnetic"}, "volume_above_measured_percent": -1.5, "vCPU_hours": 0.65, "longest_run": "Our DFT code, PBEsol single point (48 atoms, 32 k-points, spin-polarised, light settings): 18 s on 16 vCPUs (AMD EPYC)"}, {"method": "revPBE, among collinear orders", "program": "our DFT code", "values": {"magnetic order": "ferromagnetic"}, "volume_above_measured_percent": 4.4, "vCPU_hours": 1.6, "longest_run": "Our DFT code, revPBE single point (48 atoms, 128 k-points, spin-polarised): 85 s on 16 vCPUs (Intel Xeon)"}, {"method": "RPBE, among collinear orders", "program": "our DFT code", "values": {"magnetic order": "ferromagnetic"}, "volume_above_measured_percent": 5.2, "vCPU_hours": 1.3, "longest_run": "Our DFT code, RPBE single point (48 atoms, 128 k-points, spin-polarised): 42 s on 16 vCPUs (AMD EPYC)"}], "GGAs with dispersion forces": [{"method": "BEEF-vdW, among collinear orders", "program": "VASP 6.6.1", "values": {"magnetic order": "ferromagnetic"}, "volume_above_measured_percent": 3.5}, {"method": "optB86b-vdW, among collinear orders", "program": "VASP 6.6.1", "values": {"magnetic order": "ferromagnetic"}, "volume_above_measured_percent": 0.0}, {"method": "PBE+D3, among collinear orders", "program": "our DFT code", "caution": "Some of these results are doubtful; see the notes after them.", "values": {"magnetic order": "ferromagnetic"}, "volume_above_measured_percent": 2.5, "vCPU_hours": 1.1, "longest_run": "Our DFT code, PBE+D3 single point with band energies (12 atoms, 576 k-points, bands at 146 k-points, spin-polarised): 38 s on 16 vCPUs (Intel Xeon)"}, {"method": "rev-vdW-DF2, among collinear orders", "program": "VASP 6.6.1", "values": {"magnetic order": "ferromagnetic"}, "volume_above_measured_percent": 0.4}, {"method": "revPBE+D3, among collinear orders", "program": "our DFT code", "caution": "Some of these results are doubtful; see the notes after them.", "values": {"magnetic order": "ferromagnetic"}, "volume_above_measured_percent": 2.6, "vCPU_hours": 1.0, "longest_run": "Our DFT code, revPBE+D3 single point (48 atoms, 32 k-points, spin-polarised, light settings): 51 s on 16 vCPUs (AMD EPYC)"}, {"method": "rVV10, among collinear orders", "program": "VASP 6.6.1", "values": {"magnetic order": "ferromagnetic"}, "volume_above_measured_percent": 2.4}, {"method": "vdW-DF-cx, among collinear orders", "program": "VASP 6.6.1", "values": {"magnetic order": "ferromagnetic"}, "volume_above_measured_percent": 0.0}, {"method": "vdW-DF2, among collinear orders", "program": "VASP 6.6.1", "values": {"magnetic order": "ferromagnetic"}, "volume_above_measured_percent": 6.2}, {"method": "vdW-DF3-opt2, among collinear orders", "program": "VASP 6.6.1", "values": {"magnetic order": "ferromagnetic"}, "volume_above_measured_percent": -0.1}], "meta-GGAs": [{"method": "MS2, among collinear orders", "program": "VASP 6.6.1", "notes": ["In our tests on magnetic metals, MS2's runs in VASP on one structure settled in states up to 0.17 eV per atom apart."], "values": {"magnetic order": "ferromagnetic"}, "volume_above_measured_percent": 0.2}, {"method": "revTPSS, among collinear orders", "program": "VASP 6.6.1", "values": {"magnetic order": "ferromagnetic"}, "volume_above_measured_percent": 1.0}, {"method": "r²SCAN+D3, among collinear orders", "program": "our DFT code", "caution": "Some of these results are doubtful; see the notes after them.", "values": {"magnetic order": "ferromagnetic"}, "volume_above_measured_percent": -0.8, "vCPU_hours": 1.3, "longest_run": "Our DFT code, r²SCAN+D3 single point (48 atoms, 32 k-points, spin-polarised, light settings): 52 s on 16 vCPUs (Intel Xeon)"}, {"method": "r²SCAN+D4, among collinear orders", "program": "our DFT code", "values": {"magnetic order": "ferromagnetic"}, "volume_above_measured_percent": -0.8, "vCPU_hours": 1.2, "longest_run": "Our DFT code, r²SCAN+D4 single point (48 atoms, 32 k-points, spin-polarised, light settings): 78 s on 16 vCPUs (Intel Xeon)"}, {"method": "r²SCAN+rVV10, among collinear orders", "program": "our DFT code", "values": {"magnetic order": "ferromagnetic"}, "volume_above_measured_percent": -1.0, "vCPU_hours": 1.2, "longest_run": "Our DFT code, r²SCAN+rVV10 single point (48 atoms, 32 k-points, spin-polarised, light settings): 39 s on 16 vCPUs (AMD EPYC)"}, {"method": "r²SCAN, among collinear orders", "program": "our DFT code", "values": {"magnetic order": "ferromagnetic"}, "volume_above_measured_percent": -0.1, "vCPU_hours": 1.3, "longest_run": "Our DFT code, r²SCAN single point (48 atoms, 32 k-points, spin-polarised, light settings): 51 s on 16 vCPUs (AMD EPYC)"}, {"method": "r²SCAN, among collinear orders", "program": "VASP 6.6.1", "values": {"magnetic order": "ferromagnetic"}, "volume_above_measured_percent": 0.0}, {"method": "SCAN, among collinear orders", "program": "VASP 6.6.1", "values": {"magnetic order": "ferromagnetic"}, "volume_above_measured_percent": -0.5}], "functionals with a Hubbard U": [{"method": "PBE+U, among collinear orders", "program": "our DFT code", "values": {"magnetic order": "ferromagnetic"}, "volume_above_measured_percent": 2.4, "vCPU_hours": 1.7, "longest_run": "Our DFT code, PBE+U relaxation (48 atoms, 64 k-points, spin-polarised, 3 steps): 1.7 min on 16 vCPUs (Intel Xeon)"}, {"method": "r²SCAN+U, among collinear orders", "program": "our DFT code", "values": {"magnetic order": "ferromagnetic"}, "volume_above_measured_percent": 0.0, "vCPU_hours": 2.0, "longest_run": "Our DFT code, r²SCAN+U single point (24 atoms, 48 k-points, spin-polarised, light settings): 2.9 min on 4 vCPUs (AMD EPYC 7571)"}], "hybrid functionals": [{"method": "B3LYP, among a few collinear orders from r²SCAN's search", "program": "our DFT code", "values": {"magnetic order": "antiferromagnetic"}, "volume_above_measured_percent": 1.9, "vCPU_hours": 107, "longest_run": "Our DFT code, B3LYP relaxation (24 atoms, 64 k-points, spin-polarised, 7 steps): 70 min on 32 vCPUs (AMD EPYC)"}, {"method": "HSE06, among a few collinear orders from r²SCAN's search", "program": "our DFT code", "values": {"magnetic order": "antiferromagnetic"}, "volume_above_measured_percent": -0.6, "vCPU_hours": 159, "longest_run": "Our DFT code, HSE06 relaxation (24 atoms, 64 k-points, spin-polarised, 7 steps): 2.0 h on 32 vCPUs (Intel Xeon)"}, {"method": "HSEsol, among a few collinear orders from r²SCAN's search", "program": "our DFT code", "values": {"magnetic order": "antiferromagnetic"}, "volume_above_measured_percent": -3.1, "vCPU_hours": 91, "longest_run": "Our DFT code, HSEsol relaxation (24 atoms, 64 k-points, spin-polarised, 7 steps): 49 min on 32 vCPUs (AMD EPYC)"}, {"method": "PBE0, among a few collinear orders from r²SCAN's search", "program": "our DFT code", "values": {"magnetic order": "antiferromagnetic"}, "volume_above_measured_percent": -0.6, "vCPU_hours": 90, "longest_run": "Our DFT code, PBE0 relaxation (24 atoms, 64 k-points, spin-polarised, 7 steps): 53 min on 32 vCPUs (AMD EPYC)"}, {"method": "r²SCAN0, among a few collinear orders from r²SCAN's search", "program": "our DFT code", "values": {"magnetic order": "antiferromagnetic"}, "volume_above_measured_percent": -1.8, "vCPU_hours": 109, "longest_run": "Our DFT code, r²SCAN0 relaxation (24 atoms, 64 k-points, spin-polarised, 7 steps): 89 min on 32 vCPUs (Intel Xeon)"}, {"method": "r²SCANh, among a few collinear orders from r²SCAN's search", "program": "our DFT code", "values": {"magnetic order": "antiferromagnetic"}, "volume_above_measured_percent": -0.8, "vCPU_hours": 82, "longest_run": "Our DFT code, r²SCANh relaxation (24 atoms, 64 k-points, spin-polarised, 7 steps): 48 min on 32 vCPUs (AMD EPYC)"}]}, "without_a_value": [{"methods": ["AM05 in VASP"], "why": "Our set-up doesn't run it."}, {"methods": ["optB88-vdW in VASP"], "why": "Our set-up doesn't run it."}, {"methods": ["OFR2 in VASP"], "why": "Our set-up doesn't run it."}], "notes_on_the_results": {"notes_on_several_methods": [{"methods": ["PBE+D3, among collinear orders", "revPBE+D3, among collinear orders", "r²SCAN+D3, among collinear orders", "HSE06+D3, among a few collinear orders from r²SCAN's search"], "note": "D3's coefficients change steeply with this crystal's size, which may have given it a false cell, energy, modulus or magnetic order."}]}}